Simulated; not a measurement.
{"formula": "ScPd", "space_group": "Pm-3m", "property": "cell", "units": {"volume": "Å³ per atom", "a": "Å"}, "notes": ["The measured volume is a single paper's, mostly at room temperature, and other papers' can differ from it by 1 or 2%.", "A calculated cell leaves out zero-point and thermal expansion, unless its method names them.", "The starting structure is a measured one from the Crystallography Open Database, with 2 atoms in the primitive cell.", "A method without structure_from relaxed the crystal itself. Its time sums all of its runs on this crystal, with any search of magnetic orders. A method with structure_from starts from that ground state, whose runs its time leaves out, and so does one with relaxed_again_from, which then relaxes the crystal by its own method. Runs on elements and free atoms, which many crystals share, are mostly left out too. Machines differ, so like runs' times can differ severalfold. K-points are counted before symmetry."], "measured": [{"quantity": "volume", "value": 17.69, "conditions": "at an unlisted temperature", "source": "Transactions of the Metallurgical Society of AIME 224, 1082, 1962; COD 1523179"}, {"quantity": "a", "value": 3.283, "conditions": "at an unlisted temperature", "source": "Transactions of the Metallurgical Society of AIME 224, 1082, 1962; COD 1523179"}], "calculated": {"learned potentials": [{"method": "MACE-MPA-0 (a learned potential that was trained on PBE), at its own relaxed structure and not DFT's", "program": "UPET 0.3.1; MACE 0.3.16; ASE 3.30", "calculation": "a look by learned potentials", "values": {"volume": 18.19}, "minus_measured": {"volume": 0.5}, "vCPU_hours": 0.3, "longest_run": "The learned potentials MACE-MPA-0, PET-MAD, PET-OMat and PET-OMATPES, relaxation in each (14 atoms): 31 s on 4 vCPUs (AMD EPYC)", "time_is_shared_with": ["PET-MAD", "PET-OMATPES", "PET-OMat"]}, {"method": "PET-MAD (a learned potential that was trained on r²SCAN), at its own relaxed structure and not DFT's", "program": "UPET 0.3.1; MACE 0.3.16; ASE 3.30", "calculation": "a look by learned potentials", "values": {"volume": 17.87}, "minus_measured": {"volume": 0.18}, "vCPU_hours": 0.3, "longest_run": "The learned potentials MACE-MPA-0, PET-MAD, PET-OMat and PET-OMATPES, relaxation in each (14 atoms): 31 s on 4 vCPUs (AMD EPYC)", "time_is_shared_with": ["PET-OMATPES", "PET-OMat", "MACE-MPA-0"]}, {"method": "PET-OMat (a learned potential that was trained on PBE), at its own relaxed structure and not DFT's", "program": "UPET 0.3.1; MACE 0.3.16; ASE 3.30", "calculation": "a look by learned potentials", "values": {"volume": 18.24}, "minus_measured": {"volume": 0.55}, "vCPU_hours": 0.3, "longest_run": "The learned potentials MACE-MPA-0, PET-MAD, PET-OMat and PET-OMATPES, relaxation in each (14 atoms): 31 s on 4 vCPUs (AMD EPYC)", "time_is_shared_with": ["PET-MAD", "PET-OMATPES", "MACE-MPA-0"]}, {"method": "PET-OMATPES (a learned potential that was trained on r²SCAN), at its own relaxed structure and not DFT's", "program": "UPET 0.3.1; MACE 0.3.16; ASE 3.30", "calculation": "a look by learned potentials", "values": {"volume": 17.98}, "minus_measured": {"volume": 0.29}, "vCPU_hours": 0.3, "longest_run": "The learned potentials MACE-MPA-0, PET-MAD, PET-OMat and PET-OMATPES, relaxation in each (14 atoms): 31 s on 4 vCPUs (AMD EPYC)", "time_is_shared_with": ["PET-MAD", "PET-OMat", "MACE-MPA-0"]}], "the local density approximation": [{"method": "LDA", "program": "our DFT code", "values": {"volume": 16.84, "a": 3.229}, "minus_measured": {"volume": -0.85, "a": -0.054}, "volume_above_measured_percent": -4.8, "vCPU_hours": 0.019, "longest_run": "Our DFT code, LDA relaxation (2 atoms, 6,912 k-points, 4 steps): 6 s on 4 vCPUs (AMD EPYC)"}], "GGAs": [{"method": "AM05", "program": "VASP 6.6.1", "values": {"volume": 17.44, "a": 3.267}, "minus_measured": {"volume": -0.25, "a": -0.016}, "volume_above_measured_percent": -1.4}, {"method": "BLYP", "program": "our DFT code", "values": {"volume": 18.9, "a": 3.356}, "minus_measured": {"volume": 1.21, "a": 0.073}, "volume_above_measured_percent": 6.8, "vCPU_hours": 0.07, "longest_run": "Our DFT code, BLYP single point (4 atoms, 1,024 k-points, spin-polarised, light settings): 13 s on 4 vCPUs (AMD EPYC)"}, {"method": "PBE", "program": "VASP 6.6.1", "values": {"volume": 18.2, "a": 3.314}, "minus_measured": {"volume": 0.51, "a": 0.031}, "volume_above_measured_percent": 2.9}, {"method": "PBE", "program": "our DFT code", "values": {"volume": 18.21, "a": 3.315}, "minus_measured": {"volume": 0.52, "a": 0.032}, "volume_above_measured_percent": 2.9, "vCPU_hours": 0.039, "longest_run": "Our DFT code, PBE single point (4 atoms, 1,024 k-points, spin-polarised, light settings): 7 s on 4 vCPUs (AMD EPYC)"}, {"method": "PBEsol", "program": "our DFT code", "values": {"volume": 17.42, "a": 3.266}, "minus_measured": {"volume": -0.27, "a": -0.017}, "volume_above_measured_percent": -1.5, "vCPU_hours": 0.04, "longest_run": "Our DFT code, PBEsol single point (4 atoms, 1,024 k-points, spin-polarised, light settings): 7 s on 4 vCPUs (AMD EPYC)"}, {"method": "PBEsol", "program": "VASP 6.6.1", "values": {"volume": 17.42, "a": 3.266}, "minus_measured": {"volume": -0.27, "a": -0.017}, "volume_above_measured_percent": -1.5}, {"method": "revPBE", "program": "our DFT code", "values": {"volume": 18.61, "a": 3.339}, "minus_measured": {"volume": 0.92, "a": 0.056}, "volume_above_measured_percent": 5.2, "vCPU_hours": 0.039, "longest_run": "Our DFT code, revPBE single point (4 atoms, 1,024 k-points, spin-polarised, light settings): 7 s on 4 vCPUs (AMD EPYC)"}, {"method": "RPBE", "program": "our DFT code", "values": {"volume": 18.76, "a": 3.348}, "minus_measured": {"volume": 1.07, "a": 0.065}, "volume_above_measured_percent": 6.0, "vCPU_hours": 0.04, "longest_run": "Our DFT code, RPBE single point (4 atoms, 1,024 k-points, spin-polarised, light settings): 8 s on 4 vCPUs (AMD EPYC)"}], "GGAs with dispersion forces": [{"method": "BEEF-vdW", "program": "VASP 6.6.1", "values": {"volume": 18.45, "a": 3.329}, "minus_measured": {"volume": 0.76, "a": 0.046}, "volume_above_measured_percent": 4.3}, {"method": "optB86b-vdW", "program": "VASP 6.6.1", "values": {"volume": 17.69, "a": 3.283}, "minus_measured": {"volume": 0.0, "a": 0.0}, "volume_above_measured_percent": 0.0}, {"method": "optB88-vdW", "program": "VASP 6.6.1", "values": {"volume": 17.94, "a": 3.298}, "minus_measured": {"volume": 0.25, "a": 0.015}, "volume_above_measured_percent": 1.4}, {"method": "PBE+D3", "program": "our DFT code", "values": {"volume": 17.43, "a": 3.267}, "minus_measured": {"volume": -0.26, "a": -0.016}, "volume_above_measured_percent": -1.5, "vCPU_hours": 0.04, "longest_run": "Our DFT code, PBE+D3 relaxation (2 atoms, 2,916 k-points, 5 steps): 6 s on 4 vCPUs (AMD EPYC)"}, {"method": "rev-vdW-DF2", "program": "VASP 6.6.1", "values": {"volume": 17.75, "a": 3.286}, "minus_measured": {"volume": 0.06, "a": 0.003}, "volume_above_measured_percent": 0.3}, {"method": "revPBE+D3", "program": "our DFT code", "values": {"volume": 17.11, "a": 3.246}, "minus_measured": {"volume": -0.58, "a": -0.037}, "volume_above_measured_percent": -3.3, "vCPU_hours": 0.04, "longest_run": "Our DFT code, revPBE+D3 single point (4 atoms, 1,024 k-points, spin-polarised, light settings): 7 s on 4 vCPUs (AMD EPYC)"}, {"method": "rVV10", "program": "VASP 6.6.1", "values": {"volume": 18.39, "a": 3.326}, "minus_measured": {"volume": 0.7, "a": 0.043}, "volume_above_measured_percent": 4.0}, {"method": "vdW-DF-cx", "program": "VASP 6.6.1", "values": {"volume": 17.48, "a": 3.27}, "minus_measured": {"volume": -0.21, "a": -0.013}, "volume_above_measured_percent": -1.2}, {"method": "vdW-DF2", "program": "VASP 6.6.1", "values": {"volume": 19.34, "a": 3.382}, "minus_measured": {"volume": 1.65, "a": 0.099}, "volume_above_measured_percent": 9.3}, {"method": "vdW-DF3-opt2", "program": "VASP 6.6.1", "values": {"volume": 17.66, "a": 3.281}, "minus_measured": {"volume": -0.03, "a": -0.002}, "volume_above_measured_percent": -0.2}], "meta-GGAs": [{"method": "LAK", "program": "VASP 6.6.1", "values": {"volume": 18.74, "a": 3.346}, "minus_measured": {"volume": 1.05, "a": 0.063}, "volume_above_measured_percent": 5.9}, {"method": "MS2", "program": "VASP 6.6.1", "values": {"volume": 17.78, "a": 3.288}, "minus_measured": {"volume": 0.09, "a": 0.005}, "volume_above_measured_percent": 0.5}, {"method": "revTPSS", "program": "VASP 6.6.1", "values": {"volume": 17.61, "a": 3.278}, "minus_measured": {"volume": -0.08, "a": -0.005}, "volume_above_measured_percent": -0.5}, {"method": "r²SCAN", "program": "our DFT code", "values": {"volume": 17.87, "a": 3.294}, "minus_measured": {"volume": 0.18, "a": 0.011}, "volume_above_measured_percent": 1.0, "vCPU_hours": 0.076, "longest_run": "Our DFT code, r²SCAN relaxation (2 atoms, 5,488 k-points, 4 steps): 15 s on 4 vCPUs (AMD EPYC)"}, {"method": "r²SCAN", "program": "VASP 6.6.1", "values": {"volume": 17.88, "a": 3.294}, "minus_measured": {"volume": 0.19, "a": 0.011}, "volume_above_measured_percent": 1.0}, {"method": "r²SCAN", "program": "ABINIT 10.8.3", "values": {"volume": 17.95, "a": 3.299}, "minus_measured": {"volume": 0.26, "a": 0.016}, "volume_above_measured_percent": 1.4}, {"method": "r²SCAN+D3", "program": "our DFT code", "values": {"volume": 17.53, "a": 3.273}, "minus_measured": {"volume": -0.16, "a": -0.01}, "volume_above_measured_percent": -0.9, "vCPU_hours": 0.066, "longest_run": "Our DFT code, r²SCAN+D3 single point (4 atoms, 1,024 k-points, spin-polarised, light settings): 14 s on 4 vCPUs (AMD EPYC)"}, {"method": "r²SCAN+D4", "program": "our DFT code", "values": {"volume": 17.72, "a": 3.285}, "minus_measured": {"volume": 0.03, "a": 0.002}, "volume_above_measured_percent": 0.2, "vCPU_hours": 0.064, "longest_run": "Our DFT code, r²SCAN+D4 single point (4 atoms, 1,024 k-points, spin-polarised, light settings): 14 s on 4 vCPUs (AMD EPYC)"}, {"method": "r²SCAN+rVV10", "program": "our DFT code", "values": {"volume": 17.67, "a": 3.282}, "minus_measured": {"volume": -0.02, "a": -0.001}, "volume_above_measured_percent": -0.1, "vCPU_hours": 0.073, "longest_run": "Our DFT code, r²SCAN+rVV10 relaxation (2 atoms, 2,916 k-points, 5 steps): 11 s on 4 vCPUs (AMD EPYC)"}, {"method": "SCAN", "program": "VASP 6.6.1", "values": {"volume": 17.59, "a": 3.276}, "minus_measured": {"volume": -0.1, "a": -0.007}, "volume_above_measured_percent": -0.6}], "hybrid functionals": [{"method": "B3LYP", "program": "our DFT code", "values": {"volume": 18.51, "a": 3.333}, "minus_measured": {"volume": 0.82, "a": 0.05}, "volume_above_measured_percent": 4.6, "vCPU_hours": 0.87, "longest_run": "Our DFT code, B3LYP relaxation (2 atoms, 1,372 k-points, 5 steps): 85 s on 16 vCPUs (AMD EPYC)"}, {"method": "HSE06", "program": "our DFT code", "values": {"volume": 17.99, "a": 3.301}, "minus_measured": {"volume": 0.3, "a": 0.018}, "volume_above_measured_percent": 1.7, "vCPU_hours": 0.95, "longest_run": "Our DFT code, HSE06 relaxation (2 atoms, 1,372 k-points, 4 steps): 85 s on 16 vCPUs (AMD EPYC)"}, {"method": "HSE06", "program": "VASP 6.6.1", "values": {"volume": 17.9, "a": 3.296}, "minus_measured": {"volume": 0.21, "a": 0.013}, "volume_above_measured_percent": 1.2}, {"method": "HSE06+D3", "program": "our DFT code", "values": {"volume": 17.0, "a": 3.24}, "minus_measured": {"volume": -0.69, "a": -0.043}, "volume_above_measured_percent": -3.9, "vCPU_hours": 1.2, "longest_run": "Our DFT code, HSE06+D3 relaxation (2 atoms, 1,372 k-points, 5 steps): 2.1 min on 16 vCPUs (AMD EPYC)"}, {"method": "HSEsol", "program": "our DFT code", "values": {"volume": 17.46, "a": 3.269}, "minus_measured": {"volume": -0.23, "a": -0.014}, "volume_above_measured_percent": -1.3, "vCPU_hours": 1.1, "longest_run": "Our DFT code, HSEsol relaxation (2 atoms, 1,372 k-points, 5 steps): 2.1 min on 16 vCPUs (Intel Xeon)"}, {"method": "PBE0", "program": "our DFT code", "values": {"volume": 17.97, "a": 3.3}, "minus_measured": {"volume": 0.28, "a": 0.017}, "volume_above_measured_percent": 1.6, "vCPU_hours": 1.3, "longest_run": "Our DFT code, PBE0 relaxation (2 atoms, 1,372 k-points, 4 steps): 2.4 min on 16 vCPUs (AMD EPYC)"}, {"method": "r²SCAN0", "program": "our DFT code", "values": {"volume": 17.79, "a": 3.289}, "minus_measured": {"volume": 0.1, "a": 0.006}, "volume_above_measured_percent": 0.5, "vCPU_hours": 1.1, "longest_run": "Our DFT code, r²SCAN0 relaxation (2 atoms, 1,372 k-points, 4 steps): 84 s on 16 vCPUs (AMD EPYC)"}, {"method": "r²SCANh", "program": "our DFT code", "values": {"volume": 17.82, "a": 3.291}, "minus_measured": {"volume": 0.13, "a": 0.008}, "volume_above_measured_percent": 0.7, "vCPU_hours": 0.88, "longest_run": "Our DFT code, r²SCANh relaxation (2 atoms, 1,372 k-points, 4 steps): 79 s on 16 vCPUs (AMD EPYC)"}]}, "without_a_value": [{"methods": ["r²SCAN-L in VASP"], "why": "Our set-up doesn't run it."}, {"methods": ["OFR2 in VASP"], "why": "Our set-up doesn't run it."}]}